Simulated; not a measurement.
{"formula": "ZnGeP2", "space_group": "I-42d", "property": "optical phonons", "units": {"highest phonon at Γ without LO–TO splitting": "cm⁻¹"}, "notes": ["A measured frequency includes anharmonicity, which a harmonic one leaves out, and a mode that the measurement doesn't see can lie higher.", "The starting structure is a measured one from the Crystallography Open Database, with 8 atoms in the primitive cell.", "A method without structure_from relaxed the crystal itself. Its time sums all of its runs on this crystal, with any search of magnetic orders. A method with structure_from starts from that ground state, whose runs its time leaves out, and so does one with relaxed_again_from, which then relaxes the crystal by its own method. Runs on elements and free atoms, which many crystals share, are mostly left out too. Machines differ, so like runs' times can differ severalfold. K-points are counted before symmetry."], "notes_on_several_methods": [{"methods": ["B3LYP", "HSE06", "HSE06+D3", "HSEsol", "PBE0", "r²SCAN0", "r²SCANh"], "note": "The force constants come from a coarser k-mesh than usual, and are corrected by the change that r²SCAN shows between the two."}], "measured": [{"quantity": "highest zone-centre phonon that isn't an LO mode", "value": 399, "conditions": "by infrared or Raman spectroscopy", "source": "quoted by Tyuterev, arXiv:1910.02347, 2019"}], "calculated": {"learned potentials": [{"method": "PET-MAD, harmonic, on a structure that the potential relaxed and DFT didn't", "program": "the learned potential PET-MAD", "relaxed_again_from": "r²SCAN", "calculation": "harmonic phonons in a learned potential", "values": {"highest phonon at Γ without LO–TO splitting": 371}, "minus_measured": {"highest phonon at Γ without LO–TO splitting": -28}, "vCPU_hours": 0.068, "longest_run": "phonopy, phonon spectrum and thermal properties from given force constants (8 atoms): 2 s on 4 vCPUs (Intel Xeon)"}, {"method": "PET-OMAD, harmonic, on a structure that the potential relaxed and DFT didn't", "program": "the learned potential PET-OMAD", "relaxed_again_from": "r²SCAN", "calculation": "harmonic phonons in a learned potential", "values": {"highest phonon at Γ without LO–TO splitting": 385}, "minus_measured": {"highest phonon at Γ without LO–TO splitting": -14}, "vCPU_hours": 0.041, "longest_run": "phonopy, phonon spectrum and thermal properties from given force constants (8 atoms): 2 s on 4 vCPUs (Intel Xeon)"}, {"method": "PET-OMat, harmonic, on a structure that the potential relaxed and DFT didn't", "program": "the learned potential PET-OMat", "relaxed_again_from": "r²SCAN", "calculation": "harmonic phonons in a learned potential", "values": {"highest phonon at Γ without LO–TO splitting": 378}, "minus_measured": {"highest phonon at Γ without LO–TO splitting": -21}, "vCPU_hours": 0.04, "longest_run": "phonopy, phonon spectrum and thermal properties from given force constants (8 atoms): 2 s on 4 vCPUs (Intel Xeon)"}], "the local density approximation": [{"method": "LDA", "program": "our DFT code", "structure_from": "LDA", "calculation": "lattice dynamics at Γ", "values": {"highest phonon at Γ without LO–TO splitting": 393}, "minus_measured": {"highest phonon at Γ without LO–TO splitting": -6}, "vCPU_hours": 0.22, "longest_run": "Our DFT code, LDA DFPT Γ-point phonons with their ground state (8 atoms, 147 k-points): 50 s on 16 vCPUs (Intel Xeon)"}], "GGAs": [{"method": "AM05", "program": "VASP 6.6.1", "structure_from": "AM05", "calculation": "lattice dynamics at Γ", "values": {"highest phonon at Γ without LO–TO splitting": 385}, "minus_measured": {"highest phonon at Γ without LO–TO splitting": -14}}, {"method": "BLYP", "program": "our DFT code", "structure_from": "BLYP", "calculation": "lattice dynamics at Γ", "values": {"highest phonon at Γ without LO–TO splitting": 347}, "minus_measured": {"highest phonon at Γ without LO–TO splitting": -52}, "vCPU_hours": 0.41, "longest_run": "Our DFT code, BLYP DFPT Γ-point phonons with their ground state (8 atoms, 245 k-points): 92 s on 16 vCPUs (Intel Xeon)"}, {"method": "PBE", "program": "our DFT code", "structure_from": "PBE", "calculation": "lattice dynamics at Γ", "values": {"highest phonon at Γ without LO–TO splitting": 373}, "minus_measured": {"highest phonon at Γ without LO–TO splitting": -26}, "vCPU_hours": 0.53, "longest_run": "Our DFT code, PBE DFPT Γ-point phonons with their ground state (8 atoms, 147 k-points): 2.0 min on 16 vCPUs (Intel Xeon)"}, {"method": "PBEsol", "program": "our DFT code", "structure_from": "PBEsol", "calculation": "lattice dynamics at Γ", "values": {"highest phonon at Γ without LO–TO splitting": 386}, "minus_measured": {"highest phonon at Γ without LO–TO splitting": -13}, "vCPU_hours": 0.28, "longest_run": "Our DFT code, PBEsol DFPT Γ-point phonons with their ground state (8 atoms, 147 k-points): 64 s on 16 vCPUs (Intel Xeon)"}, {"method": "PBEsol, harmonic, on the crystal relaxed again in that", "program": "our DFT code", "relaxed_again_from": "r²SCAN", "calculation": "harmonic phonons", "values": {"highest phonon at Γ without LO–TO splitting": 387}, "minus_measured": {"highest phonon at Γ without LO–TO splitting": -12}, "vCPU_hours": 3.2, "longest_run": "Our DFT code, PBEsol DFPT permittivity and Born charges with their ground state (8 atoms, 147 k-points, 2,400-point non-uniform k-mesh for the field's response in a reduced basis): 6.9 min on 16 vCPUs (Intel Xeon)"}, {"method": "revPBE", "program": "our DFT code", "structure_from": "revPBE", "calculation": "lattice dynamics at Γ", "values": {"highest phonon at Γ without LO–TO splitting": 366}, "minus_measured": {"highest phonon at Γ without LO–TO splitting": -33}, "vCPU_hours": 0.31, "longest_run": "Our DFT code, revPBE DFPT Γ-point phonons with their ground state (8 atoms, 147 k-points): 70 s on 16 vCPUs (Intel Xeon)"}, {"method": "RPBE", "program": "our DFT code", "structure_from": "RPBE", "calculation": "lattice dynamics at Γ", "values": {"highest phonon at Γ without LO–TO splitting": 364}, "minus_measured": {"highest phonon at Γ without LO–TO splitting": -35}, "vCPU_hours": 0.15, "longest_run": "Our DFT code, RPBE DFPT Γ-point phonons with their ground state (8 atoms, 147 k-points): 33 s on 16 vCPUs (Intel Xeon)"}], "GGAs with dispersion forces": [{"method": "BEEF-vdW", "program": "VASP 6.6.1", "structure_from": "BEEF-vdW", "calculation": "lattice dynamics at Γ", "values": {"highest phonon at Γ without LO–TO splitting": 372}, "minus_measured": {"highest phonon at Γ without LO–TO splitting": -27}}, {"method": "optB86b-vdW", "program": "VASP 6.6.1", "structure_from": "optB86b-vdW", "calculation": "lattice dynamics at Γ", "values": {"highest phonon at Γ without LO–TO splitting": 381}, "minus_measured": {"highest phonon at Γ without LO–TO splitting": -18}}, {"method": "optB88-vdW", "program": "VASP 6.6.1", "structure_from": "optB88-vdW", "calculation": "lattice dynamics at Γ", "values": {"highest phonon at Γ without LO–TO splitting": 373}, "minus_measured": {"highest phonon at Γ without LO–TO splitting": -26}}, {"method": "PBE+D3", "program": "our DFT code", "structure_from": "PBE+D3", "calculation": "lattice dynamics at Γ", "values": {"highest phonon at Γ without LO–TO splitting": 392}, "minus_measured": {"highest phonon at Γ without LO–TO splitting": -7}, "vCPU_hours": 0.47, "longest_run": "Our DFT code, PBE+D3 DFPT Γ-point phonons with their ground state (8 atoms, 147 k-points): 1.8 min on 16 vCPUs (Intel Xeon)"}, {"method": "rev-vdW-DF2", "program": "VASP 6.6.1", "structure_from": "rev-vdW-DF2", "calculation": "lattice dynamics at Γ", "values": {"highest phonon at Γ without LO–TO splitting": 378}, "minus_measured": {"highest phonon at Γ without LO–TO splitting": -21}}, {"method": "revPBE+D3", "program": "our DFT code", "structure_from": "revPBE+D3", "calculation": "lattice dynamics at Γ", "values": {"highest phonon at Γ without LO–TO splitting": 405}, "minus_measured": {"highest phonon at Γ without LO–TO splitting": 6}, "vCPU_hours": 0.11, "longest_run": "Our DFT code, revPBE+D3 DFPT Γ-point phonons with their ground state (8 atoms, 147 k-points): 24 s on 16 vCPUs (Intel Xeon)"}, {"method": "rVV10", "program": "VASP 6.6.1", "structure_from": "rVV10", "calculation": "lattice dynamics at Γ", "values": {"highest phonon at Γ without LO–TO splitting": 368}, "minus_measured": {"highest phonon at Γ without LO–TO splitting": -31}}, {"method": "vdW-DF-cx", "program": "VASP 6.6.1", "structure_from": "vdW-DF-cx", "calculation": "lattice dynamics at Γ", "values": {"highest phonon at Γ without LO–TO splitting": 386}, "minus_measured": {"highest phonon at Γ without LO–TO splitting": -13}}, {"method": "vdW-DF2", "program": "VASP 6.6.1", "structure_from": "vdW-DF2", "calculation": "lattice dynamics at Γ", "values": {"highest phonon at Γ without LO–TO splitting": 341}, "minus_measured": {"highest phonon at Γ without LO–TO splitting": -58}}, {"method": "vdW-DF3-opt2", "program": "VASP 6.6.1", "structure_from": "vdW-DF3-opt2", "calculation": "lattice dynamics at Γ", "values": {"highest phonon at Γ without LO–TO splitting": 380}, "minus_measured": {"highest phonon at Γ without LO–TO splitting": -19}}], "meta-GGAs": [{"method": "LAK", "program": "VASP 6.6.1", "structure_from": "LAK", "calculation": "lattice dynamics at Γ", "values": {"highest phonon at Γ without LO–TO splitting": 391}, "minus_measured": {"highest phonon at Γ without LO–TO splitting": -8}}, {"method": "MS2", "program": "VASP 6.6.1", "structure_from": "MS2", "calculation": "lattice dynamics at Γ", "values": {"highest phonon at Γ without LO–TO splitting": 407}, "minus_measured": {"highest phonon at Γ without LO–TO splitting": 8}}, {"method": "OFR2", "program": "VASP 6.6.1", "structure_from": "OFR2", "calculation": "lattice dynamics at Γ", "values": {"highest phonon at Γ without LO–TO splitting": 390}, "minus_measured": {"highest phonon at Γ without LO–TO splitting": -9}}, {"method": "revTPSS", "program": "VASP 6.6.1", "structure_from": "revTPSS", "calculation": "lattice dynamics at Γ", "values": {"highest phonon at Γ without LO–TO splitting": 388}, "minus_measured": {"highest phonon at Γ without LO–TO splitting": -11}}, {"method": "r²SCAN", "program": "our DFT code", "structure_from": "r²SCAN", "calculation": "lattice dynamics at Γ", "values": {"highest phonon at Γ without LO–TO splitting": 394}, "minus_measured": {"highest phonon at Γ without LO–TO splitting": -5}, "vCPU_hours": 0.39, "longest_run": "Our DFT code, r²SCAN DFPT Γ-point phonons with their ground state (8 atoms, 5×5×5 k-mesh): 88 s on 16 vCPUs (Intel Xeon)"}, {"method": "r²SCAN+D3", "program": "our DFT code", "structure_from": "r²SCAN+D3", "calculation": "lattice dynamics at Γ", "values": {"highest phonon at Γ without LO–TO splitting": 402}, "minus_measured": {"highest phonon at Γ without LO–TO splitting": 3}, "vCPU_hours": 0.25, "longest_run": "Our DFT code, r²SCAN+D3 DFPT Γ-point phonons with their ground state (8 atoms, 5×5×5 k-mesh): 56 s on 16 vCPUs (Intel Xeon)"}, {"method": "r²SCAN+D4", "program": "our DFT code", "structure_from": "r²SCAN+D4", "calculation": "lattice dynamics at Γ", "values": {"highest phonon at Γ without LO–TO splitting": 400}, "minus_measured": {"highest phonon at Γ without LO–TO splitting": 1}, "vCPU_hours": 0.39, "longest_run": "Our DFT code, r²SCAN+D4 finite-difference Γ-point phonons with their ground state (8 atoms, 5×5×5 k-mesh): 88 s on 16 vCPUs (Intel Xeon)"}, {"method": "r²SCAN+rVV10", "program": "our DFT code", "structure_from": "r²SCAN+rVV10", "calculation": "lattice dynamics at Γ", "values": {"highest phonon at Γ without LO–TO splitting": 398}, "minus_measured": {"highest phonon at Γ without LO–TO splitting": -1}, "vCPU_hours": 1.1, "longest_run": "Our DFT code, r²SCAN+rVV10 finite-difference Γ-point phonons with their ground state (8 atoms, 5×5×5 k-mesh): 4.1 min on 16 vCPUs (Intel Xeon)"}, {"method": "r²SCAN, harmonic", "program": "our DFT code", "structure_from": "r²SCAN", "calculation": "harmonic phonons", "values": {"highest phonon at Γ without LO–TO splitting": 394}, "minus_measured": {"highest phonon at Γ without LO–TO splitting": -5}, "vCPU_hours": 3.4, "longest_run": "Our DFT code, r²SCAN DFPT permittivity and Born charges with their ground state (8 atoms, 5×5×5 k-mesh, 6×6×6 k-mesh for the field's response in a reduced basis): 2.5 min on 16 vCPUs (Intel Xeon)"}, {"method": "r²SCAN-L", "program": "VASP 6.6.1", "structure_from": "r²SCAN-L", "calculation": "lattice dynamics at Γ", "values": {"highest phonon at Γ without LO–TO splitting": 386}, "minus_measured": {"highest phonon at Γ without LO–TO splitting": -13}}, {"method": "SCAN", "program": "VASP 6.6.1", "structure_from": "SCAN", "calculation": "lattice dynamics at Γ", "values": {"highest phonon at Γ without LO–TO splitting": 396}, "minus_measured": {"highest phonon at Γ without LO–TO splitting": -3}}], "hybrid functionals": [{"method": "B3LYP", "program": "our DFT code", "structure_from": "B3LYP", "calculation": "lattice dynamics at Γ", "values": {"highest phonon at Γ without LO–TO splitting": 380}, "minus_measured": {"highest phonon at Γ without LO–TO splitting": -19}, "vCPU_hours": 1.7, "longest_run": "Our DFT code, r²SCAN DFPT Γ-point phonons with their ground state (8 atoms, 32 k-points): 5.3 min on 4 vCPUs (Intel Xeon)"}, {"method": "HSE06", "program": "our DFT code", "structure_from": "HSE06", "calculation": "lattice dynamics at Γ", "values": {"highest phonon at Γ without LO–TO splitting": 402}, "minus_measured": {"highest phonon at Γ without LO–TO splitting": 3}, "vCPU_hours": 6.0, "longest_run": "Our DFT code, HSE06 DFPT Γ-point phonons with their ground state (8 atoms, 75 k-points): 19 min on 16 vCPUs (Intel Xeon)"}, {"method": "HSE06+D3", "program": "our DFT code", "structure_from": "HSE06+D3", "calculation": "lattice dynamics at Γ", "values": {"highest phonon at Γ without LO–TO splitting": 422}, "minus_measured": {"highest phonon at Γ without LO–TO splitting": 23}, "vCPU_hours": 2.1, "longest_run": "Our DFT code, HSE06+D3 DFPT Γ-point phonons with their ground state (8 atoms, 75 k-points): 6.7 min on 16 vCPUs (AMD EPYC)"}, {"method": "HSEsol", "program": "our DFT code", "structure_from": "HSEsol", "calculation": "lattice dynamics at Γ", "values": {"highest phonon at Γ without LO–TO splitting": 411}, "minus_measured": {"highest phonon at Γ without LO–TO splitting": 12}, "vCPU_hours": 2.7, "longest_run": "Our DFT code, HSEsol DFPT Γ-point phonons with their ground state (8 atoms, 75 k-points): 8.3 min on 16 vCPUs (AMD EPYC)"}, {"method": "PBE0", "program": "our DFT code", "structure_from": "PBE0", "calculation": "lattice dynamics at Γ", "values": {"highest phonon at Γ without LO–TO splitting": 406}, "minus_measured": {"highest phonon at Γ without LO–TO splitting": 7}, "vCPU_hours": 4.1, "longest_run": "Our DFT code, PBE0 DFPT Γ-point phonons with their ground state (8 atoms, 75 k-points): 13 min on 16 vCPUs (Intel Xeon)"}, {"method": "r²SCAN0", "program": "our DFT code", "structure_from": "r²SCAN0", "calculation": "lattice dynamics at Γ", "values": {"highest phonon at Γ without LO–TO splitting": 415}, "minus_measured": {"highest phonon at Γ without LO–TO splitting": 16}, "vCPU_hours": 3.4, "longest_run": "Our DFT code, r²SCAN0 DFPT Γ-point phonons with their ground state (8 atoms, 75 k-points): 8.9 min on 16 vCPUs (Intel Xeon)"}, {"method": "r²SCANh", "program": "our DFT code", "structure_from": "r²SCANh", "calculation": "lattice dynamics at Γ", "values": {"highest phonon at Γ without LO–TO splitting": 403}, "minus_measured": {"highest phonon at Γ without LO–TO splitting": 4}, "vCPU_hours": 3.0, "longest_run": "Our DFT code, r²SCANh DFPT Γ-point phonons with their ground state (8 atoms, 75 k-points): 7.2 min on 16 vCPUs (Intel Xeon)"}]}}